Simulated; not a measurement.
{"formula": "FePd3", "space_group": "Pm-3m", "property": "magnetic order and moments", "units": {"net spin moment": "μB per formula unit", "spin moment of Fe": "μB"}, "notes": ["A real order can be non-collinear, or repeat over a longer distance than any of the few arrangements that are calculated.", "A measured moment includes the orbital part, which a calculation without spin–orbit coupling leaves out.", "An ordered moment that is measured by neutrons includes the orbital part, and in an antiferromagnet is lowered by zero-point fluctuations of the spins, while a calculated one is the spin within a sphere.", "An atom's calculated moment is the spin within a sphere whose radius is about 0.4 of its shortest bond. That isn't what is measured: in an ionic crystal it leaves out part of the ion's spin, a tenth in one test. So no difference from a measured moment is worked out.", "A ground state's magnetic order is among collinear orders.", "A ground state's net spin moment is of the spins alone.", "A ground state's spin moment of Fe is of the spin within an atomic sphere.", "A hybrid's magnetic order is among a few collinear orders from r²SCAN's search.", "The starting structure is a calculated one from the Materials Project, with 4 atoms in the primitive cell.", "Each ground state has the lowest of a few collinear magnetic orders, which needn't be the real crystal's.", "A method without structure_from relaxed the crystal itself. Its time sums all of its runs on this crystal, with any search of magnetic orders. A method with structure_from starts from that ground state, whose runs its time leaves out, and so does one with relaxed_again_from, which then relaxes the crystal by its own method. Runs on elements and free atoms, which many crystals share, are mostly left out too. Machines differ, so like runs' times can differ severalfold. K-points are counted before symmetry."], "measured": [{"quantity": "magnetic order", "value": "ferromagnetic", "source": "quoted by Bercoff et al., Materials Research Bulletin, 2023"}, {"quantity": "net moment", "value": 4.4, "conditions": "reduced to 0 K, by magnetic induction measurements", "source": "Wollan et al., Journal of the Physical Society of Japan, 1962"}, {"quantity": "ordered moment of Fe", "value": 3, "conditions": "a preliminary value, reduced to 0 K, by neutron diffraction, on an ordered as-cast sample", "source": "Wollan et al., Journal of the Physical Society of Japan, 1962"}], "calculated": {"the local density approximation": [{"method": "LDA", "program": "our DFT code", "values": {"magnetic order": "ferromagnetic", "net spin moment": 4.19, "spin moment of Fe": 3.17}, "minus_measured": {"net spin moment": -0.21}, "vCPU_hours": 0.12, "longest_run": "Our DFT code, LDA single point (8 atoms, 2,000 k-points, spin-polarised): 22 s on 4 vCPUs (AMD EPYC)"}], "GGAs": [{"method": "AM05", "program": "VASP 6.6.1", "values": {"magnetic order": "ferromagnetic", "net spin moment": 4.3, "spin moment of Fe": 3.29}, "minus_measured": {"net spin moment": -0.1}}, {"method": "BLYP", "program": "our DFT code", "values": {"magnetic order": "ferromagnetic", "net spin moment": 4.26, "spin moment of Fe": 3.33}, "minus_measured": {"net spin moment": -0.14}, "vCPU_hours": 0.23, "longest_run": "Our DFT code, BLYP single point (16 atoms, 256 k-points, spin-polarised, light settings): 37 s on 4 vCPUs (Intel Xeon)"}, {"method": "PBE", "program": "VASP 6.6.1", "values": {"magnetic order": "ferromagnetic", "net spin moment": 4.31, "spin moment of Fe": 3.35}, "minus_measured": {"net spin moment": -0.09}}, {"method": "PBE", "program": "our DFT code", "values": {"magnetic order": "ferromagnetic", "net spin moment": 4.31, "spin moment of Fe": 3.35}, "minus_measured": {"net spin moment": -0.09}, "vCPU_hours": 0.21, "longest_run": "Our DFT code, PBE single point (8 atoms, 810 k-points, spin-polarised): 28 s on 4 vCPUs (Intel Xeon)"}, {"method": "PBEsol", "program": "our DFT code", "values": {"magnetic order": "ferromagnetic", "net spin moment": 4.28, "spin moment of Fe": 3.29}, "minus_measured": {"net spin moment": -0.12}, "vCPU_hours": 0.18, "longest_run": "Our DFT code, PBEsol single point (8 atoms, 810 k-points, spin-polarised): 22 s on 4 vCPUs (Intel Xeon)"}, {"method": "PBEsol", "program": "VASP 6.6.1", "values": {"magnetic order": "ferromagnetic", "net spin moment": 4.3, "spin moment of Fe": 3.29}, "minus_measured": {"net spin moment": -0.1}}, {"method": "revPBE", "program": "our DFT code", "values": {"magnetic order": "ferromagnetic", "net spin moment": 4.33, "spin moment of Fe": 3.39}, "minus_measured": {"net spin moment": -0.07}, "vCPU_hours": 0.19, "longest_run": "Our DFT code, revPBE single point (16 atoms, 256 k-points, spin-polarised, light settings): 37 s on 4 vCPUs (Intel Xeon)"}, {"method": "RPBE", "program": "our DFT code", "values": {"magnetic order": "ferromagnetic", "net spin moment": 4.34, "spin moment of Fe": 3.41}, "minus_measured": {"net spin moment": -0.06}, "vCPU_hours": 0.17, "longest_run": "Our DFT code, RPBE single point (16 atoms, 256 k-points, spin-polarised, light settings): 17 s on 4 vCPUs (AMD EPYC)"}], "GGAs with dispersion forces": [{"method": "BEEF-vdW", "program": "VASP 6.6.1", "values": {"magnetic order": "ferromagnetic", "net spin moment": 4.3, "spin moment of Fe": 3.39}, "minus_measured": {"net spin moment": -0.1}}, {"method": "optB86b-vdW", "program": "VASP 6.6.1", "values": {"magnetic order": "ferromagnetic", "net spin moment": 4.29, "spin moment of Fe": 3.31}, "minus_measured": {"net spin moment": -0.11}}, {"method": "optB88-vdW", "program": "VASP 6.6.1", "values": {"magnetic order": "ferromagnetic", "net spin moment": 4.26, "spin moment of Fe": 3.3}, "minus_measured": {"net spin moment": -0.14}}, {"method": "PBE+D3", "program": "our DFT code", "values": {"magnetic order": "ferromagnetic", "net spin moment": 4.28, "spin moment of Fe": 3.31}, "minus_measured": {"net spin moment": -0.12}, "vCPU_hours": 0.18, "longest_run": "Our DFT code, PBE+D3 single point (8 atoms, 810 k-points, spin-polarised): 27 s on 4 vCPUs (Intel Xeon)"}, {"method": "rev-vdW-DF2", "program": "VASP 6.6.1", "values": {"magnetic order": "ferromagnetic", "net spin moment": 4.28, "spin moment of Fe": 3.3}, "minus_measured": {"net spin moment": -0.12}}, {"method": "revPBE+D3", "program": "our DFT code", "values": {"magnetic order": "ferromagnetic", "net spin moment": 4.28, "spin moment of Fe": 3.31}, "minus_measured": {"net spin moment": -0.12}, "vCPU_hours": 0.18, "longest_run": "Our DFT code, revPBE+D3 single point (8 atoms, 810 k-points, spin-polarised): 24 s on 4 vCPUs (Intel Xeon)"}, {"method": "rVV10", "program": "VASP 6.6.1", "values": {"magnetic order": "ferromagnetic", "net spin moment": 4.29, "spin moment of Fe": 3.3}, "minus_measured": {"net spin moment": -0.11}}, {"method": "vdW-DF-cx", "program": "VASP 6.6.1", "values": {"magnetic order": "ferromagnetic", "net spin moment": 4.3, "spin moment of Fe": 3.31}, "minus_measured": {"net spin moment": -0.1}}, {"method": "vdW-DF2", "program": "VASP 6.6.1", "values": {"magnetic order": "ferromagnetic", "net spin moment": 4.21, "spin moment of Fe": 3.31}, "minus_measured": {"net spin moment": -0.19}}, {"method": "vdW-DF3-opt2", "program": "VASP 6.6.1", "values": {"magnetic order": "ferromagnetic", "net spin moment": 4.28, "spin moment of Fe": 3.29}, "minus_measured": {"net spin moment": -0.12}}], "meta-GGAs": [{"method": "LAK", "program": "VASP 6.6.1", "values": {"magnetic order": "ferromagnetic", "net spin moment": 4.39, "spin moment of Fe": 3.66}, "minus_measured": {"net spin moment": -0.01}}, {"method": "MS2", "program": "VASP 6.6.1", "notes": ["In our tests on magnetic metals, MS2's runs in VASP on one structure settled in states up to 0.17 eV per atom apart."], "values": {"magnetic order": "ferromagnetic", "net spin moment": 4.47, "spin moment of Fe": 3.46}, "minus_measured": {"net spin moment": 0.07}}, {"method": "OFR2", "program": "VASP 6.6.1", "values": {"magnetic order": "ferromagnetic", "net spin moment": 4.34, "spin moment of Fe": 3.38}, "minus_measured": {"net spin moment": -0.06}}, {"method": "revTPSS", "program": "VASP 6.6.1", "values": {"magnetic order": "ferromagnetic", "net spin moment": 4.36, "spin moment of Fe": 3.37}, "minus_measured": {"net spin moment": -0.04}}, {"method": "r²SCAN", "program": "our DFT code", "notes": ["In our tests r²SCAN made most magnetic metals' net moments too large, a few by over half. A weak moment can be several times too large, and even a large one may not be real."], "values": {"magnetic order": "ferromagnetic", "net spin moment": 4.45, "spin moment of Fe": 3.57}, "minus_measured": {"net spin moment": 0.05}, "vCPU_hours": 0.28, "longest_run": "Our DFT code, r²SCAN relaxation (4 atoms, 3,456 k-points, spin-polarised, 5 steps): 55 s on 4 vCPUs (AMD EPYC 7R43)"}, {"method": "r²SCAN", "program": "VASP 6.6.1", "notes": ["In our tests r²SCAN made most magnetic metals' net moments too large, a few by over half. A weak moment can be several times too large, and even a large one may not be real."], "values": {"magnetic order": "ferromagnetic", "net spin moment": 4.45, "spin moment of Fe": 3.57}, "minus_measured": {"net spin moment": 0.05}}, {"method": "r²SCAN", "program": "ABINIT 10.8.3", "notes": ["In our tests r²SCAN made most magnetic metals' net moments too large, a few by over half. A weak moment can be several times too large, and even a large one may not be real."], "values": {"magnetic order": "ferromagnetic", "net spin moment": 4.44, "spin moment of Fe": 3.57}, "minus_measured": {"net spin moment": 0.04}}, {"method": "r²SCAN+D3", "program": "our DFT code", "notes": ["In our tests, without D3, r²SCAN made most magnetic metals' net moments too large, a few by over half. A weak moment can be several times too large, and even a large one may not be real."], "values": {"magnetic order": "ferromagnetic", "net spin moment": 4.45, "spin moment of Fe": 3.55}, "minus_measured": {"net spin moment": 0.05}, "vCPU_hours": 0.27, "longest_run": "Our DFT code, r²SCAN+D3 single point (16 atoms, 256 k-points, spin-polarised, light settings): 19 s on 16 vCPUs (Intel Xeon)"}, {"method": "r²SCAN+D4", "program": "our DFT code", "notes": ["In our tests, without D4, r²SCAN made most magnetic metals' net moments too large, a few by over half. A weak moment can be several times too large, and even a large one may not be real."], "values": {"magnetic order": "ferromagnetic", "net spin moment": 4.45, "spin moment of Fe": 3.56}, "minus_measured": {"net spin moment": 0.05}, "vCPU_hours": 0.39, "longest_run": "Our DFT code, r²SCAN+D4 single point (16 atoms, 256 k-points, spin-polarised, light settings): 45 s on 16 vCPUs (Intel Xeon)"}, {"method": "r²SCAN+rVV10", "program": "our DFT code", "notes": ["In our tests, without rVV10, r²SCAN made most magnetic metals' net moments too large, a few by over half. A weak moment can be several times too large, and even a large one may not be real."], "values": {"magnetic order": "ferromagnetic", "net spin moment": 4.46, "spin moment of Fe": 3.56}, "minus_measured": {"net spin moment": 0.06}, "vCPU_hours": 0.28, "longest_run": "Our DFT code, r²SCAN+rVV10 single point (8 atoms, 432 k-points, spin-polarised, light settings): 18 s on 4 vCPUs (Intel Xeon)"}, {"method": "r²SCAN-L", "program": "VASP 6.6.1", "values": {"magnetic order": "ferromagnetic", "net spin moment": 4.31, "spin moment of Fe": 3.4}, "minus_measured": {"net spin moment": -0.09}}], "hybrid functionals": [{"method": "B3LYP", "program": "our DFT code", "notes": ["In a magnetic alloy or element, B3LYP has several states of the d orbitals, and one of lower symmetry may lie below this one. In our tests in HSE06 one did in four of eight such metals, by 0.04 to 0.21 eV per atom. Opposed spins can themselves lower the symmetry and reach such a state, so the difference between the two orders may be off by as much."], "values": {"magnetic order": "ferromagnetic", "net spin moment": 4.57, "spin moment of Fe": 3.74}, "minus_measured": {"net spin moment": 0.17}, "vCPU_hours": 10, "longest_run": "Our DFT code, B3LYP relaxation (8 atoms, 216 k-points, spin-polarised, 6 steps): 20 min on 16 vCPUs (Intel Xeon)"}, {"method": "HSE06", "program": "our DFT code", "notes": ["In a magnetic alloy or element, HSE06 has several states of the d orbitals, and one of lower symmetry may lie below this one. In our tests in HSE06 one did in four of eight such metals, by 0.04 to 0.21 eV per atom. Opposed spins can themselves lower the symmetry and reach such a state, so the difference between the two orders may be off by as much."], "values": {"magnetic order": "ferromagnetic", "net spin moment": 4.65, "spin moment of Fe": 3.84}, "minus_measured": {"net spin moment": 0.25}, "vCPU_hours": 6.1, "longest_run": "Our DFT code, HSE06 relaxation (8 atoms, 216 k-points, spin-polarised, 4 steps): 12 min on 16 vCPUs (AMD EPYC)"}, {"method": "HSE06+D3", "program": "our DFT code", "notes": ["In a magnetic alloy or element, HSE06+D3 has several states of the d orbitals, and one of lower symmetry may lie below this one. In our tests in HSE06 one did in four of eight such metals, by 0.04 to 0.21 eV per atom. Opposed spins can themselves lower the symmetry and reach such a state, so the difference between the two orders may be off by as much."], "values": {"magnetic order": "ferromagnetic", "net spin moment": 4.65, "spin moment of Fe": 3.81}, "minus_measured": {"net spin moment": 0.25}, "vCPU_hours": 5.8, "longest_run": "Our DFT code, HSE06+D3 relaxation (8 atoms, 216 k-points, spin-polarised, 6 steps): 10 min on 16 vCPUs (Intel Xeon)"}, {"method": "HSEsol", "program": "our DFT code", "notes": ["In a magnetic alloy or element, HSEsol has several states of the d orbitals, and one of lower symmetry may lie below this one. In our tests in HSE06 one did in four of eight such metals, by 0.04 to 0.21 eV per atom. Opposed spins can themselves lower the symmetry and reach such a state, so the difference between the two orders may be off by as much."], "values": {"magnetic order": "ferromagnetic", "net spin moment": 4.66, "spin moment of Fe": 3.81}, "minus_measured": {"net spin moment": 0.26}, "vCPU_hours": 5.6, "longest_run": "Our DFT code, HSEsol relaxation (8 atoms, 216 k-points, spin-polarised, 6 steps): 11 min on 16 vCPUs (AMD EPYC)"}, {"method": "PBE0", "program": "our DFT code", "notes": ["In a magnetic alloy or element, PBE0 has several states of the d orbitals, and one of lower symmetry may lie below this one. In our tests in HSE06 one did in four of eight such metals, by 0.04 to 0.21 eV per atom. Opposed spins can themselves lower the symmetry and reach such a state, so the difference between the two orders may be off by as much."], "values": {"magnetic order": "ferromagnetic", "net spin moment": 4.63, "spin moment of Fe": 3.85}, "minus_measured": {"net spin moment": 0.23}, "vCPU_hours": 6.5, "longest_run": "Our DFT code, PBE0 relaxation (8 atoms, 216 k-points, spin-polarised, 5 steps): 8.8 min on 16 vCPUs (AMD EPYC)"}, {"method": "r²SCAN0", "program": "our DFT code", "notes": ["In a magnetic alloy or element, r²SCAN0 has several states of the d orbitals, and one of lower symmetry may lie below this one. In our tests in HSE06 one did in four of eight such metals, by 0.04 to 0.21 eV per atom. Opposed spins can themselves lower the symmetry and reach such a state, so the difference between the two orders may be off by as much."], "values": {"magnetic order": "ferromagnetic", "net spin moment": 4.63, "spin moment of Fe": 3.94}, "minus_measured": {"net spin moment": 0.23}, "vCPU_hours": 6.2, "longest_run": "Our DFT code, r²SCAN0 relaxation (8 atoms, 216 k-points, spin-polarised, 5 steps): 7.4 min on 16 vCPUs (AMD EPYC)"}, {"method": "r²SCANh", "program": "our DFT code", "notes": ["In a magnetic alloy or element, r²SCANh has several states of the d orbitals, and one of lower symmetry may lie below this one. In our tests in HSE06 one did in four of eight such metals, by 0.04 to 0.21 eV per atom. Opposed spins can themselves lower the symmetry and reach such a state, so the difference between the two orders may be off by as much."], "values": {"magnetic order": "ferromagnetic", "net spin moment": 4.63, "spin moment of Fe": 3.75}, "minus_measured": {"net spin moment": 0.23}, "vCPU_hours": 3.1, "longest_run": "Our DFT code, r²SCANh relaxation (8 atoms, 216 k-points, spin-polarised, 4 steps): 4.5 min on 16 vCPUs (AMD EPYC)"}]}, "without_a_value": [{"methods": ["PBE+U in our DFT code"], "why": "Our set-up doesn't run it: PBE+U's Hubbard U and elements' energies were fitted to oxides, and don't hold in an alloy."}, {"methods": ["SCAN in VASP"], "why": "Our set-up doesn't run it."}]}